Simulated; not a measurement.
{"formula": "CaS", "space_group": "Fm-3m", "property": "optical phonons", "units": {"highest phonon at Γ without LO–TO splitting": "cm⁻¹"}, "notes": ["A measured frequency includes anharmonicity, which a harmonic one leaves out, and a mode that the measurement doesn't see can lie higher.", "The starting structure is a measured one from the Crystallography Open Database, with 2 atoms in the primitive cell.", "A method without structure_from relaxed the crystal itself. Its time sums all of its runs on this crystal, with any search of magnetic orders. A method with structure_from starts from that ground state, whose runs its time leaves out, and so does one with relaxed_again_from, which then relaxes the crystal by its own method. Runs on elements and free atoms, which many crystals share, are mostly left out too. Machines differ, so like runs' times can differ severalfold. K-points are counted before symmetry."], "measured": [{"quantity": "highest zone-centre phonon that isn't an LO mode", "value": 229, "conditions": "at 300 K, by infrared reflectivity, on a single crystal", "source": "quoted by Chmeruk and Núñez-Valdez, arXiv:2212.11645, 2022"}], "calculated": {"learned potentials": [{"method": "PET-MAD, harmonic, on a structure that the potential relaxed and DFT didn't", "program": "the learned potential PET-MAD", "relaxed_again_from": "r²SCAN", "calculation": "harmonic phonons in a learned potential", "values": {"highest phonon at Γ without LO–TO splitting": 226}, "minus_measured": {"highest phonon at Γ without LO–TO splitting": -3}, "vCPU_hours": 0.023, "longest_run": "phonopy, phonon spectrum and thermal properties from given force constants (2 atoms): 2 s on 4 vCPUs (AMD EPYC)"}, {"method": "PET-OMAD, harmonic, on a structure that the potential relaxed and DFT didn't", "program": "the learned potential PET-OMAD", "relaxed_again_from": "r²SCAN", "calculation": "harmonic phonons in a learned potential", "values": {"highest phonon at Γ without LO–TO splitting": 230}, "minus_measured": {"highest phonon at Γ without LO–TO splitting": 1}, "vCPU_hours": 0.022, "longest_run": "phonopy, phonon spectrum and thermal properties from given force constants (2 atoms): 2 s on 4 vCPUs (AMD EPYC)"}, {"method": "PET-OMat, harmonic, on a structure that the potential relaxed and DFT didn't", "program": "the learned potential PET-OMat", "relaxed_again_from": "r²SCAN", "calculation": "harmonic phonons in a learned potential", "values": {"highest phonon at Γ without LO–TO splitting": 217}, "minus_measured": {"highest phonon at Γ without LO–TO splitting": -12}, "vCPU_hours": 0.019, "longest_run": "phonopy, phonon spectrum and thermal properties from given force constants (2 atoms): 2 s on 4 vCPUs (AMD EPYC)"}], "the local density approximation": [{"method": "LDA", "program": "our DFT code", "structure_from": "LDA", "calculation": "lattice dynamics at Γ", "values": {"highest phonon at Γ without LO–TO splitting": 242}, "minus_measured": {"highest phonon at Γ without LO–TO splitting": 13}, "vCPU_hours": 0.0033, "longest_run": "Our DFT code, LDA DFPT Γ-point phonons with their ground state (2 atoms, 7×7×7 k-mesh): 3 s on 4 vCPUs (Intel Xeon)"}], "GGAs": [{"method": "AM05", "program": "VASP 6.6.1", "structure_from": "AM05", "calculation": "lattice dynamics at Γ", "values": {"highest phonon at Γ without LO–TO splitting": 223}, "minus_measured": {"highest phonon at Γ without LO–TO splitting": -6}}, {"method": "BLYP", "program": "our DFT code", "structure_from": "BLYP", "calculation": "lattice dynamics at Γ", "values": {"highest phonon at Γ without LO–TO splitting": 199}, "minus_measured": {"highest phonon at Γ without LO–TO splitting": -30}, "vCPU_hours": 0.0056, "longest_run": "Our DFT code, BLYP DFPT Γ-point phonons with their ground state (2 atoms, 6×6×6 k-mesh): 5 s on 4 vCPUs (Intel Xeon)"}, {"method": "PBE", "program": "our DFT code", "structure_from": "PBE", "calculation": "lattice dynamics at Γ", "values": {"highest phonon at Γ without LO–TO splitting": 215}, "minus_measured": {"highest phonon at Γ without LO–TO splitting": -14}, "vCPU_hours": 0.0056, "longest_run": "Our DFT code, PBE DFPT Γ-point phonons with their ground state (2 atoms, 6×6×6 k-mesh): 5 s on 4 vCPUs (Intel Xeon)"}, {"method": "PBEsol", "program": "our DFT code", "structure_from": "PBEsol", "calculation": "lattice dynamics at Γ", "values": {"highest phonon at Γ without LO–TO splitting": 230}, "minus_measured": {"highest phonon at Γ without LO–TO splitting": 1}, "vCPU_hours": 0.0033, "longest_run": "Our DFT code, PBEsol DFPT Γ-point phonons with their ground state (2 atoms, 6×6×6 k-mesh): 3 s on 4 vCPUs (AMD EPYC)"}, {"method": "revPBE", "program": "our DFT code", "structure_from": "revPBE", "calculation": "lattice dynamics at Γ", "values": {"highest phonon at Γ without LO–TO splitting": 203}, "minus_measured": {"highest phonon at Γ without LO–TO splitting": -26}, "vCPU_hours": 0.0033, "longest_run": "Our DFT code, revPBE DFPT Γ-point phonons with their ground state (2 atoms, 6×6×6 k-mesh): 3 s on 4 vCPUs (Intel Xeon)"}, {"method": "RPBE", "program": "our DFT code", "structure_from": "RPBE", "calculation": "lattice dynamics at Γ", "values": {"highest phonon at Γ without LO–TO splitting": 199}, "minus_measured": {"highest phonon at Γ without LO–TO splitting": -30}, "vCPU_hours": 0.0011, "longest_run": "Our DFT code, RPBE DFPT Γ-point phonons with their ground state (2 atoms, 6×6×6 k-mesh): 1 s on 4 vCPUs (AMD EPYC)"}], "GGAs with dispersion forces": [{"method": "BEEF-vdW", "program": "VASP 6.6.1", "structure_from": "BEEF-vdW", "calculation": "lattice dynamics at Γ", "values": {"highest phonon at Γ without LO–TO splitting": 206}, "minus_measured": {"highest phonon at Γ without LO–TO splitting": -23}}, {"method": "optB86b-vdW", "program": "VASP 6.6.1", "structure_from": "optB86b-vdW", "calculation": "lattice dynamics at Γ", "values": {"highest phonon at Γ without LO–TO splitting": 232}, "minus_measured": {"highest phonon at Γ without LO–TO splitting": 3}}, {"method": "optB88-vdW", "program": "VASP 6.6.1", "structure_from": "optB88-vdW", "calculation": "lattice dynamics at Γ", "values": {"highest phonon at Γ without LO–TO splitting": 229}, "minus_measured": {"highest phonon at Γ without LO–TO splitting": 0}}, {"method": "PBE+D3", "program": "our DFT code", "structure_from": "PBE+D3", "calculation": "lattice dynamics at Γ", "values": {"highest phonon at Γ without LO–TO splitting": 235}, "minus_measured": {"highest phonon at Γ without LO–TO splitting": 6}, "vCPU_hours": 0.0056, "longest_run": "Our DFT code, PBE+D3 DFPT Γ-point phonons with their ground state (2 atoms, 6×6×6 k-mesh): 5 s on 4 vCPUs (Intel Xeon)"}, {"method": "rev-vdW-DF2", "program": "VASP 6.6.1", "structure_from": "rev-vdW-DF2", "calculation": "lattice dynamics at Γ", "values": {"highest phonon at Γ without LO–TO splitting": 231}, "minus_measured": {"highest phonon at Γ without LO–TO splitting": 2}}, {"method": "revPBE+D3", "program": "our DFT code", "structure_from": "revPBE+D3", "calculation": "lattice dynamics at Γ", "values": {"highest phonon at Γ without LO–TO splitting": 241}, "minus_measured": {"highest phonon at Γ without LO–TO splitting": 12}, "vCPU_hours": 0.0022, "longest_run": "Our DFT code, revPBE+D3 DFPT Γ-point phonons with their ground state (2 atoms, 6×6×6 k-mesh): 2 s on 4 vCPUs (AMD EPYC)"}, {"method": "rVV10", "program": "VASP 6.6.1", "structure_from": "rVV10", "calculation": "lattice dynamics at Γ", "values": {"highest phonon at Γ without LO–TO splitting": 225}, "minus_measured": {"highest phonon at Γ without LO–TO splitting": -4}}, {"method": "vdW-DF-cx", "program": "VASP 6.6.1", "structure_from": "vdW-DF-cx", "calculation": "lattice dynamics at Γ", "values": {"highest phonon at Γ without LO–TO splitting": 234}, "minus_measured": {"highest phonon at Γ without LO–TO splitting": 5}}, {"method": "vdW-DF2", "program": "VASP 6.6.1", "structure_from": "vdW-DF2", "calculation": "lattice dynamics at Γ", "values": {"highest phonon at Γ without LO–TO splitting": 210}, "minus_measured": {"highest phonon at Γ without LO–TO splitting": -19}}, {"method": "vdW-DF3-opt2", "program": "VASP 6.6.1", "structure_from": "vdW-DF3-opt2", "calculation": "lattice dynamics at Γ", "values": {"highest phonon at Γ without LO–TO splitting": 234}, "minus_measured": {"highest phonon at Γ without LO–TO splitting": 5}}], "meta-GGAs": [{"method": "LAK", "program": "VASP 6.6.1", "structure_from": "LAK", "calculation": "lattice dynamics at Γ", "values": {"highest phonon at Γ without LO–TO splitting": 227}, "minus_measured": {"highest phonon at Γ without LO–TO splitting": -2}}, {"method": "MS2", "program": "VASP 6.6.1", "structure_from": "MS2", "calculation": "lattice dynamics at Γ", "values": {"highest phonon at Γ without LO–TO splitting": 230}, "minus_measured": {"highest phonon at Γ without LO–TO splitting": 1}}, {"method": "OFR2", "program": "VASP 6.6.1", "structure_from": "OFR2", "calculation": "lattice dynamics at Γ", "values": {"highest phonon at Γ without LO–TO splitting": 235}, "minus_measured": {"highest phonon at Γ without LO–TO splitting": 6}}, {"method": "revTPSS", "program": "VASP 6.6.1", "structure_from": "revTPSS", "calculation": "lattice dynamics at Γ", "values": {"highest phonon at Γ without LO–TO splitting": 228}, "minus_measured": {"highest phonon at Γ without LO–TO splitting": -1}}, {"method": "r²SCAN", "program": "our DFT code", "structure_from": "r²SCAN", "calculation": "lattice dynamics at Γ", "values": {"highest phonon at Γ without LO–TO splitting": 228}, "minus_measured": {"highest phonon at Γ without LO–TO splitting": -1}, "vCPU_hours": 0.012, "longest_run": "Our DFT code, r²SCAN DFPT Γ-point phonons with their ground state (2 atoms, 6×6×6 k-mesh): 11 s on 4 vCPUs (Intel Xeon)"}, {"method": "r²SCAN+D3", "program": "our DFT code", "structure_from": "r²SCAN+D3", "calculation": "lattice dynamics at Γ", "values": {"highest phonon at Γ without LO–TO splitting": 237}, "minus_measured": {"highest phonon at Γ without LO–TO splitting": 8}, "vCPU_hours": 0.0067, "longest_run": "Our DFT code, r²SCAN+D3 DFPT Γ-point phonons with their ground state (2 atoms, 6×6×6 k-mesh): 6 s on 4 vCPUs (Intel Xeon)"}, {"method": "r²SCAN+D4", "program": "our DFT code", "structure_from": "r²SCAN+D4", "calculation": "lattice dynamics at Γ", "values": {"highest phonon at Γ without LO–TO splitting": 233}, "minus_measured": {"highest phonon at Γ without LO–TO splitting": 4}, "vCPU_hours": 0.0067, "longest_run": "Our DFT code, r²SCAN+D4 finite-difference Γ-point phonons with their ground state (2 atoms, 6×6×6 k-mesh): 6 s on 4 vCPUs (Intel Xeon)"}, {"method": "r²SCAN+rVV10", "program": "our DFT code", "structure_from": "r²SCAN+rVV10", "calculation": "lattice dynamics at Γ", "values": {"highest phonon at Γ without LO–TO splitting": 235}, "minus_measured": {"highest phonon at Γ without LO–TO splitting": 6}, "vCPU_hours": 0.027, "longest_run": "Our DFT code, r²SCAN+rVV10 finite-difference Γ-point phonons with their ground state (2 atoms, 6×6×6 k-mesh): 24 s on 4 vCPUs (Intel Xeon)"}, {"method": "r²SCAN-L", "program": "VASP 6.6.1", "structure_from": "r²SCAN-L", "calculation": "lattice dynamics at Γ", "values": {"highest phonon at Γ without LO–TO splitting": 231}, "minus_measured": {"highest phonon at Γ without LO–TO splitting": 2}}, {"method": "SCAN", "program": "VASP 6.6.1", "structure_from": "SCAN", "calculation": "lattice dynamics at Γ", "values": {"highest phonon at Γ without LO–TO splitting": 230}, "minus_measured": {"highest phonon at Γ without LO–TO splitting": 1}}], "hybrid functionals": [{"method": "B3LYP", "program": "our DFT code", "structure_from": "B3LYP", "calculation": "lattice dynamics at Γ", "values": {"highest phonon at Γ without LO–TO splitting": 210}, "minus_measured": {"highest phonon at Γ without LO–TO splitting": -19}, "vCPU_hours": 0.11, "longest_run": "Our DFT code, B3LYP DFPT Γ-point phonons with their ground state (2 atoms, 6×6×6 k-mesh): 24 s on 16 vCPUs (AMD EPYC)"}, {"method": "HSE06", "program": "our DFT code", "structure_from": "HSE06", "calculation": "lattice dynamics at Γ", "values": {"highest phonon at Γ without LO–TO splitting": 225}, "minus_measured": {"highest phonon at Γ without LO–TO splitting": -4}, "vCPU_hours": 0.16, "longest_run": "Our DFT code, HSE06 DFPT Γ-point phonons with their ground state (2 atoms, 6×6×6 k-mesh): 36 s on 16 vCPUs (Intel Xeon)"}, {"method": "HSE06+D3", "program": "our DFT code", "structure_from": "HSE06+D3", "calculation": "lattice dynamics at Γ", "values": {"highest phonon at Γ without LO–TO splitting": 249}, "minus_measured": {"highest phonon at Γ without LO–TO splitting": 20}, "vCPU_hours": 0.16, "longest_run": "Our DFT code, HSE06+D3 DFPT Γ-point phonons with their ground state (2 atoms, 6×6×6 k-mesh): 35 s on 16 vCPUs (Intel Xeon)"}, {"method": "HSEsol", "program": "our DFT code", "structure_from": "HSEsol", "calculation": "lattice dynamics at Γ", "values": {"highest phonon at Γ without LO–TO splitting": 235}, "minus_measured": {"highest phonon at Γ without LO–TO splitting": 6}, "vCPU_hours": 0.16, "longest_run": "Our DFT code, HSEsol DFPT Γ-point phonons with their ground state (2 atoms, 6×6×6 k-mesh): 37 s on 16 vCPUs (Intel Xeon)"}, {"method": "PBE0", "program": "our DFT code", "structure_from": "PBE0", "calculation": "lattice dynamics at Γ", "values": {"highest phonon at Γ without LO–TO splitting": 226}, "minus_measured": {"highest phonon at Γ without LO–TO splitting": -3}, "vCPU_hours": 0.058, "longest_run": "Our DFT code, PBE0 DFPT Γ-point phonons with their ground state (2 atoms, 6×6×6 k-mesh): 13 s on 16 vCPUs (AMD EPYC)"}, {"method": "r²SCAN0", "program": "our DFT code", "structure_from": "r²SCAN0", "calculation": "lattice dynamics at Γ", "values": {"highest phonon at Γ without LO–TO splitting": 232}, "minus_measured": {"highest phonon at Γ without LO–TO splitting": 3}, "vCPU_hours": 0.14, "longest_run": "Our DFT code, r²SCAN0 DFPT Γ-point phonons with their ground state (2 atoms, 6×6×6 k-mesh): 32 s on 16 vCPUs (AMD EPYC)"}, {"method": "r²SCANh", "program": "our DFT code", "structure_from": "r²SCANh", "calculation": "lattice dynamics at Γ", "values": {"highest phonon at Γ without LO–TO splitting": 230}, "minus_measured": {"highest phonon at Γ without LO–TO splitting": 1}, "vCPU_hours": 0.16, "longest_run": "Our DFT code, r²SCANh DFPT Γ-point phonons with their ground state (2 atoms, 6×6×6 k-mesh): 36 s on 16 vCPUs (Intel Xeon)"}]}}